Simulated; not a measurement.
{"formula": "Tm", "space_group": "P6_3/mmc", "property": "sound and Debye temperature", "units": {"longitudinal speed of sound": "km/s", "transverse speed of sound": "km/s", "Debye temperature": "K"}, "notes": ["The starting structure is a measured one from the Crystallography Open Database, with 2 atoms in the primitive cell.", "Our PAW files hold the 4f electrons of Tm in the core, as those of a trivalent ion, so its 4f moments and levels are left out unless a method treats that shell by name.", "Each ground state has the lowest of a few collinear magnetic orders, which needn't be the real crystal's.", "A method without structure_from relaxed the crystal itself. Its time sums all of its runs on this crystal, with any search of magnetic orders. A method with structure_from starts from that ground state, whose runs its time leaves out, and so does one with relaxed_again_from, which then relaxes the crystal by its own method. Runs on elements and free atoms, which many crystals share, are mostly left out too. Machines differ, so like runs' times can differ severalfold. K-points are counted before symmetry."], "notes_on_several_methods": [{"methods": ["B3LYP, from the polycrystal's moduli", "PBE0, from the polycrystal's moduli", "r²SCAN0, from the polycrystal's moduli", "r²SCANh, from the polycrystal's moduli"], "note": "With unscreened exchange a metal's shear constants may be further off."}, {"methods": ["HSE06, from the polycrystal's moduli", "PBE0, from the polycrystal's moduli", "r²SCAN0, from the polycrystal's moduli", "r²SCANh, from the polycrystal's moduli"], "note": "A hybrid's shear constants of a metal may be far from converged on this k-mesh, and any instability may be the mesh's. In one test in PBE0, C₁₁ − C₁₂ ran from −29 to +86 GPa over five meshes."}], "caution": "Some of these results are doubtful; see the notes after them.", "measured": [{"quantity": "longitudinal speed of sound", "value": 3.02, "source": "quoted by Marsh, LASL Shock Hugoniot Data, 1980"}, {"quantity": "transverse speed of sound", "value": 1.77, "source": "quoted by Marsh, LASL Shock Hugoniot Data, 1980"}, {"quantity": "Debye temperature", "value": 200, "source": "quoted by KnowledgeDoor's Elements Handbook"}], "calculated": {"the local density approximation": [{"method": "LDA, from the elastic constants", "program": "our DFT code", "structure_from": "LDA", "calculation": "Christoffel's equation for sound", "values": {"longitudinal speed of sound": 3.0, "transverse speed of sound": 1.77, "Debye temperature": 194}, "minus_measured": {"longitudinal speed of sound": -0.02, "transverse speed of sound": 0.0, "Debye temperature": -6}, "vCPU_hours": 0.22, "longest_run": "Our DFT code, LDA relaxation in a fixed cell for the elastic constants (2 atoms, 9,216 k-points, 3 steps): 26 s on 16 vCPUs (Intel Xeon)"}], "GGAs": [{"method": "AM05, from the elastic constants", "program": "VASP 6.6.1", "structure_from": "AM05", "calculation": "Christoffel's equation for sound", "values": {"longitudinal speed of sound": 3.07, "transverse speed of sound": 1.84, "Debye temperature": 197}, "minus_measured": {"longitudinal speed of sound": 0.05, "transverse speed of sound": 0.07, "Debye temperature": -3}}, {"method": "BLYP, from the elastic constants", "program": "our DFT code", "structure_from": "BLYP", "calculation": "Christoffel's equation for sound", "values": {"longitudinal speed of sound": 3.01, "transverse speed of sound": 1.77, "Debye temperature": 186}, "minus_measured": {"longitudinal speed of sound": -0.01, "transverse speed of sound": 0.0, "Debye temperature": -14}, "vCPU_hours": 0.2, "longest_run": "Our DFT code, BLYP relaxation in a fixed cell for the elastic constants (2 atoms, 7,935 k-points, 3 steps): 27 s on 16 vCPUs (Intel Xeon)"}, {"method": "PBE, from the elastic constants", "program": "our DFT code", "structure_from": "PBE", "calculation": "Christoffel's equation for sound", "values": {"longitudinal speed of sound": 3.06, "transverse speed of sound": 1.82, "Debye temperature": 193}, "minus_measured": {"longitudinal speed of sound": 0.04, "transverse speed of sound": 0.05, "Debye temperature": -7}, "vCPU_hours": 0.17, "longest_run": "Our DFT code, PBE relaxation in a fixed cell for the elastic constants (2 atoms, 7,935 k-points, 3 steps): 23 s on 16 vCPUs (Intel Xeon)"}, {"method": "PBEsol, from the elastic constants", "program": "our DFT code", "structure_from": "PBEsol", "calculation": "Christoffel's equation for sound", "values": {"longitudinal speed of sound": 3.07, "transverse speed of sound": 1.84, "Debye temperature": 197}, "minus_measured": {"longitudinal speed of sound": 0.05, "transverse speed of sound": 0.07, "Debye temperature": -3}, "vCPU_hours": 0.24, "longest_run": "Our DFT code, PBEsol relaxation in a fixed cell for the elastic constants (2 atoms, 7,935 k-points, 3 steps): 35 s on 16 vCPUs (AMD EPYC)"}, {"method": "revPBE, from the elastic constants", "program": "our DFT code", "structure_from": "revPBE", "calculation": "Christoffel's equation for sound", "values": {"longitudinal speed of sound": 3.03, "transverse speed of sound": 1.81, "Debye temperature": 189}, "minus_measured": {"longitudinal speed of sound": 0.01, "transverse speed of sound": 0.04, "Debye temperature": -11}, "vCPU_hours": 0.13, "longest_run": "Our DFT code, revPBE relaxation in a fixed cell for the elastic constants (2 atoms, 7,935 k-points, 3 steps): 15 s on 16 vCPUs (AMD EPYC)"}, {"method": "RPBE, from the elastic constants", "program": "our DFT code", "structure_from": "RPBE", "calculation": "Christoffel's equation for sound", "values": {"longitudinal speed of sound": 3.02, "transverse speed of sound": 1.8, "Debye temperature": 188}, "minus_measured": {"longitudinal speed of sound": 0.0, "transverse speed of sound": 0.03, "Debye temperature": -12}, "vCPU_hours": 0.18, "longest_run": "Our DFT code, RPBE relaxation in a fixed cell for the elastic constants (2 atoms, 7,935 k-points, 3 steps): 24 s on 16 vCPUs (Intel Xeon)"}], "GGAs with dispersion forces": [{"method": "BEEF-vdW, from the elastic constants", "program": "VASP 6.6.1", "structure_from": "BEEF-vdW", "calculation": "Christoffel's equation for sound", "values": {"longitudinal speed of sound": 3.1, "transverse speed of sound": 1.83, "Debye temperature": 194}, "minus_measured": {"longitudinal speed of sound": 0.08, "transverse speed of sound": 0.06, "Debye temperature": -6}}, {"method": "optB86b-vdW, from the elastic constants", "program": "VASP 6.6.1", "structure_from": "optB86b-vdW", "calculation": "Christoffel's equation for sound", "values": {"longitudinal speed of sound": 3.08, "transverse speed of sound": 1.83, "Debye temperature": 195}, "minus_measured": {"longitudinal speed of sound": 0.06, "transverse speed of sound": 0.06, "Debye temperature": -5}}, {"method": "optB88-vdW, from the elastic constants", "program": "VASP 6.6.1", "structure_from": "optB88-vdW", "calculation": "Christoffel's equation for sound", "values": {"longitudinal speed of sound": 3.07, "transverse speed of sound": 1.81, "Debye temperature": 193}, "minus_measured": {"longitudinal speed of sound": 0.05, "transverse speed of sound": 0.04, "Debye temperature": -7}}, {"method": "PBE+D3, from the elastic constants", "program": "our DFT code", "structure_from": "PBE+D3", "calculation": "Christoffel's equation for sound", "values": {"longitudinal speed of sound": 3.08, "transverse speed of sound": 1.85, "Debye temperature": 198}, "minus_measured": {"longitudinal speed of sound": 0.06, "transverse speed of sound": 0.08, "Debye temperature": -2}, "vCPU_hours": 0.16, "longest_run": "Our DFT code, PBE+D3 relaxation in a fixed cell for the elastic constants (2 atoms, 7,935 k-points, 3 steps): 22 s on 16 vCPUs (Intel Xeon)"}, {"method": "rev-vdW-DF2, from the elastic constants", "program": "VASP 6.6.1", "structure_from": "rev-vdW-DF2", "calculation": "Christoffel's equation for sound", "values": {"longitudinal speed of sound": 3.07, "transverse speed of sound": 1.82, "Debye temperature": 195}, "minus_measured": {"longitudinal speed of sound": 0.05, "transverse speed of sound": 0.05, "Debye temperature": -5}}, {"method": "revPBE+D3, from the elastic constants", "program": "our DFT code", "structure_from": "revPBE+D3", "calculation": "Christoffel's equation for sound", "values": {"longitudinal speed of sound": 3.08, "transverse speed of sound": 1.86, "Debye temperature": 199}, "minus_measured": {"longitudinal speed of sound": 0.06, "transverse speed of sound": 0.09, "Debye temperature": -1}, "vCPU_hours": 0.16, "longest_run": "Our DFT code, revPBE+D3 relaxation in a fixed cell for the elastic constants (2 atoms, 7,935 k-points, 3 steps): 23 s on 16 vCPUs (Intel Xeon)"}, {"method": "rVV10, from the elastic constants", "program": "VASP 6.6.1", "structure_from": "rVV10", "calculation": "Christoffel's equation for sound", "values": {"longitudinal speed of sound": 3.11, "transverse speed of sound": 1.83, "Debye temperature": 193}, "minus_measured": {"longitudinal speed of sound": 0.09, "transverse speed of sound": 0.06, "Debye temperature": -7}}, {"method": "vdW-DF-cx, from the elastic constants", "program": "VASP 6.6.1", "structure_from": "vdW-DF-cx", "calculation": "Christoffel's equation for sound", "values": {"longitudinal speed of sound": 3.08, "transverse speed of sound": 1.83, "Debye temperature": 197}, "minus_measured": {"longitudinal speed of sound": 0.06, "transverse speed of sound": 0.06, "Debye temperature": -3}}, {"method": "vdW-DF2, from the elastic constants", "program": "VASP 6.6.1", "structure_from": "vdW-DF2", "calculation": "Christoffel's equation for sound", "values": {"longitudinal speed of sound": 3.06, "transverse speed of sound": 1.78, "Debye temperature": 186}, "minus_measured": {"longitudinal speed of sound": 0.04, "transverse speed of sound": 0.01, "Debye temperature": -14}}, {"method": "vdW-DF3-opt2, from the elastic constants", "program": "VASP 6.6.1", "structure_from": "vdW-DF3-opt2", "calculation": "Christoffel's equation for sound", "values": {"longitudinal speed of sound": 3.08, "transverse speed of sound": 1.82, "Debye temperature": 195}, "minus_measured": {"longitudinal speed of sound": 0.06, "transverse speed of sound": 0.05, "Debye temperature": -5}}], "meta-GGAs": [{"method": "LAK, from the elastic constants", "program": "VASP 6.6.1", "structure_from": "LAK", "calculation": "Christoffel's equation for sound", "magnetic_order_of_its_ground_state": "ferromagnetic", "values": {"longitudinal speed of sound": 3.28, "transverse speed of sound": 1.98, "Debye temperature": 205}, "minus_measured": {"longitudinal speed of sound": 0.26, "transverse speed of sound": 0.21, "Debye temperature": 5}}, {"method": "MS2, from the elastic constants", "program": "VASP 6.6.1", "structure_from": "MS2", "calculation": "Christoffel's equation for sound", "values": {"longitudinal speed of sound": 3.1, "transverse speed of sound": 1.86, "Debye temperature": 200}, "minus_measured": {"longitudinal speed of sound": 0.08, "transverse speed of sound": 0.09, "Debye temperature": 0}}, {"method": "OFR2, from the elastic constants", "program": "VASP 6.6.1", "structure_from": "OFR2", "calculation": "Christoffel's equation for sound", "values": {"longitudinal speed of sound": 3.1, "transverse speed of sound": 1.86, "Debye temperature": 198}, "minus_measured": {"longitudinal speed of sound": 0.08, "transverse speed of sound": 0.09, "Debye temperature": -2}}, {"method": "revTPSS, from the elastic constants", "program": "VASP 6.6.1", "structure_from": "revTPSS", "calculation": "Christoffel's equation for sound", "values": {"longitudinal speed of sound": 3.1, "transverse speed of sound": 1.86, "Debye temperature": 199}, "minus_measured": {"longitudinal speed of sound": 0.08, "transverse speed of sound": 0.09, "Debye temperature": -1}}, {"method": "r²SCAN+D4, from the elastic constants", "program": "our DFT code", "structure_from": "r²SCAN+D4", "calculation": "Christoffel's equation for sound", "magnetic_order_of_its_ground_state": "ferromagnetic", "values": {"longitudinal speed of sound": 3.13, "transverse speed of sound": 1.9, "Debye temperature": 200}, "minus_measured": {"longitudinal speed of sound": 0.11, "transverse speed of sound": 0.13, "Debye temperature": 0}, "vCPU_hours": 1.5, "longest_run": "Our DFT code, r²SCAN+D4 relaxation in a fixed cell for the elastic constants (2 atoms, 7,935 k-points, spin-polarised, 3 steps): 3.4 min on 16 vCPUs (Intel Xeon)"}, {"method": "r²SCAN, from the elastic constants", "program": "our DFT code", "structure_from": "r²SCAN", "calculation": "Christoffel's equation for sound", "magnetic_order_of_its_ground_state": "ferromagnetic", "values": {"longitudinal speed of sound": 3.13, "transverse speed of sound": 1.9, "Debye temperature": 200}, "minus_measured": {"longitudinal speed of sound": 0.11, "transverse speed of sound": 0.13, "Debye temperature": 0}, "vCPU_hours": 1.8, "longest_run": "Our DFT code, r²SCAN relaxation in a fixed cell for the elastic constants (2 atoms, 7,935 k-points, spin-polarised, 3 steps): 3.5 min on 16 vCPUs (Intel Xeon)"}, {"method": "r²SCAN, from the elastic constants", "program": "VASP 6.6.1", "structure_from": "r²SCAN", "calculation": "Christoffel's equation for sound", "magnetic_order_of_its_ground_state": "ferromagnetic", "values": {"longitudinal speed of sound": 3.14, "transverse speed of sound": 1.9, "Debye temperature": 200}, "minus_measured": {"longitudinal speed of sound": 0.12, "transverse speed of sound": 0.13, "Debye temperature": 0}}], "hybrid functionals": [{"method": "B3LYP, from the polycrystal's moduli", "program": "our DFT code", "structure_from": "B3LYP", "calculation": "small strains in a hybrid", "magnetic_order_of_its_ground_state": "ferrimagnetic", "caution": "Some of these results are doubtful; see the notes after them.", "values": {"Debye temperature": 188}, "minus_measured": {"Debye temperature": -12}, "vCPU_hours": 39, "longest_run": "Our DFT code, B3LYP single point for the elastic constants (4 atoms, 432 k-points, spin-polarised): 22 min on 16 vCPUs (Intel Xeon)", "notes_on_the_results": {"notes": ["Our DFT code strained the relaxed crystal in B3LYP. Its largest moment is 0.22 μB. Its stresses are corrected for a coarse k-mesh by runs of r²SCAN.", "With 432 k-points on the coarse mesh in place of 225, the bulk and shear moduli are 43.7 and 27.8 GPa, and single strains' stiffnesses move by up to 9%."]}}, {"method": "HSE06, from the polycrystal's moduli", "program": "our DFT code", "structure_from": "HSE06", "calculation": "small strains in HSE06", "magnetic_order_of_its_ground_state": "ferromagnetic, undecided", "qualified_as": {"Debye temperature": "perhaps far from converged in the k-mesh"}, "caution": "Some of these results are doubtful; see the notes after them.", "values": {"Debye temperature": 208}, "vCPU_hours": 96, "longest_run": "Our DFT code, HSE06 single point for the elastic constants, unfinished (2 atoms, 1,176 k-points, spin-polarised): 5.0 h on 16 vCPUs (AMD EPYC)", "notes_on_the_results": {"notes": ["Our DFT code strained the relaxed crystal in HSE06. Its largest moment is 0.37 μB. Its stresses are corrected for a coarse k-mesh by runs of r²SCAN."]}}, {"method": "r²SCAN0, from the polycrystal's moduli", "program": "our DFT code", "structure_from": "r²SCAN0", "calculation": "small strains in a hybrid", "magnetic_order_of_its_ground_state": "ferromagnetic, undecided", "qualified_as": {"Debye temperature": "perhaps far from converged in the k-mesh"}, "caution": "Some of these results are doubtful; see the notes after them.", "values": {"Debye temperature": 221}, "vCPU_hours": 92, "longest_run": "Our DFT code, r²SCAN0 single point for the elastic constants, unfinished (2 atoms, 1,176 k-points, spin-polarised): 5.0 h on 16 vCPUs (Intel Xeon)", "notes_on_the_results": {"notes": ["Our DFT code strained the relaxed crystal in r²SCAN0. Its largest moment is 0.40 μB. Its stresses are corrected for a coarse k-mesh by runs of r²SCAN."]}}, {"method": "r²SCANh, from the polycrystal's moduli", "program": "our DFT code", "structure_from": "r²SCANh", "calculation": "small strains in a hybrid", "magnetic_order_of_its_ground_state": "ferromagnetic, undecided", "qualified_as": {"Debye temperature": "perhaps far from converged in the k-mesh"}, "caution": "Some of these results are doubtful; see the notes after them.", "values": {"Debye temperature": 212}, "vCPU_hours": 92, "longest_run": "Our DFT code, r²SCANh single point for the elastic constants, unfinished (2 atoms, 1,176 k-points, spin-polarised): 5.0 h on 16 vCPUs (AMD EPYC)", "notes_on_the_results": {"notes": ["Our DFT code strained the relaxed crystal in r²SCANh. Its largest moment is 0.39 μB. Its stresses are corrected for a coarse k-mesh by runs of r²SCAN."]}}]}, "without_a_value": [{"methods": ["small strains in a hybrid, on HSEsol in our DFT code"], "why": "It ran, and gave no value of this that we count. Its report says: There are no reliable elastic constants in HSEsol. The change in r²SCAN's energies between the two k-meshes doesn't fit a stress that is linear in the strain, so it can't correct for the coarse k-mesh."}, {"methods": ["Christoffel's equation for sound, on SCAN in VASP"], "why": "It ran, and gave no value of this that we count. Its report says: Sound, from the elastic constants by VASP's SCAN: not settled. A strained cell lies 1.9 meV per atom higher than it would if its stress were linear in the strain, so the stresses give no reliable elastic constants. That can happen where a strain lets an open shell's orbitals or spins settle into another state, or where the crystal is near an instability."}], "notes_on_the_results": {"notes_on_several_methods": [{"methods": ["B3LYP, from the polycrystal's moduli", "HSE06+D3, from the polycrystal's moduli", "HSE06, from the polycrystal's moduli", "PBE0, from the polycrystal's moduli", "r²SCAN0, from the polycrystal's moduli", "r²SCANh, from the polycrystal's moduli"], "note": "r²SCAN has next to no gap there, so that correction is rough."}]}}